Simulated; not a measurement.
{"formula": "AgGaS2", "space_group": "I-42d", "property": "sound and Debye temperature", "units": {"Debye temperature": "K"}, "notes": ["The starting structure is a measured one from the Crystallography Open Database, with 8 atoms in the primitive cell.", "A method without structure_from relaxed the crystal itself. Its time sums all of its runs on this crystal, with any search of magnetic orders. A method with structure_from starts from that ground state, whose runs its time leaves out, and so does one with relaxed_again_from, which then relaxes the crystal by its own method. Runs on elements and free atoms, which many crystals share, are mostly left out too. Machines differ, so like runs' times can differ severalfold. K-points are counted before symmetry."], "measured": [{"quantity": "Debye temperature", "value": 255, "source": "quoted by Toher et al., arXiv:1407.7789, 2014"}], "calculated": {"the local density approximation": [{"method": "LDA, from the elastic constants", "program": "our DFT code", "structure_from": "LDA", "calculation": "Christoffel's equation for sound", "values": {"Debye temperature": 268}, "minus_measured": {"Debye temperature": 13}, "vCPU_hours": 0.96, "longest_run": "Our DFT code, LDA relaxation in a fixed cell for the elastic constants (8 atoms, 392 k-points, 6 steps): 84 s on 16 vCPUs (Intel Xeon)"}], "GGAs": [{"method": "AM05, from the elastic constants", "program": "VASP 6.6.1", "structure_from": "AM05", "calculation": "Christoffel's equation for sound", "values": {"Debye temperature": 265}, "minus_measured": {"Debye temperature": 10}}, {"method": "BLYP, from the elastic constants", "program": "our DFT code", "structure_from": "BLYP", "calculation": "Christoffel's equation for sound", "values": {"Debye temperature": 259}, "minus_measured": {"Debye temperature": 4}, "vCPU_hours": 0.59, "longest_run": "Our DFT code, BLYP relaxation in a fixed cell for the elastic constants (8 atoms, 288 k-points, 5 steps): 2.4 min on 4 vCPUs (Intel Xeon)"}, {"method": "PBE, from the elastic constants", "program": "our DFT code", "structure_from": "PBE", "calculation": "Christoffel's equation for sound", "values": {"Debye temperature": 255}, "minus_measured": {"Debye temperature": 0}, "vCPU_hours": 0.73, "longest_run": "Our DFT code, PBE relaxation in a fixed cell for the elastic constants (8 atoms, 288 k-points, 7 steps): 73 s on 16 vCPUs (Intel Xeon)"}, {"method": "PBEsol, from the elastic constants", "program": "our DFT code", "structure_from": "PBEsol", "calculation": "Christoffel's equation for sound", "values": {"Debye temperature": 258}, "minus_measured": {"Debye temperature": 3}, "vCPU_hours": 0.89, "longest_run": "Our DFT code, PBEsol relaxation in a fixed cell for the elastic constants (8 atoms, 392 k-points, 7 steps): 92 s on 16 vCPUs (Intel Xeon)"}, {"method": "revPBE, from the elastic constants", "program": "our DFT code", "structure_from": "revPBE", "calculation": "Christoffel's equation for sound", "values": {"Debye temperature": 254}, "minus_measured": {"Debye temperature": -1}, "vCPU_hours": 0.59, "longest_run": "Our DFT code, revPBE relaxation in a fixed cell for the elastic constants (8 atoms, 288 k-points, 5 steps): 2.2 min on 4 vCPUs (Intel Xeon)"}, {"method": "RPBE, from the elastic constants", "program": "our DFT code", "structure_from": "RPBE", "calculation": "Christoffel's equation for sound", "values": {"Debye temperature": 253}, "minus_measured": {"Debye temperature": -2}, "vCPU_hours": 0.57, "longest_run": "Our DFT code, RPBE relaxation in a fixed cell for the elastic constants (8 atoms, 288 k-points, 5 steps): 2.3 min on 4 vCPUs (Intel Xeon)"}], "GGAs with dispersion forces": [{"method": "BEEF-vdW, from the elastic constants", "program": "VASP 6.6.1", "structure_from": "BEEF-vdW", "calculation": "Christoffel's equation for sound", "values": {"Debye temperature": 241}, "minus_measured": {"Debye temperature": -14}}, {"method": "optB86b-vdW, from the elastic constants", "program": "VASP 6.6.1", "structure_from": "optB86b-vdW", "calculation": "Christoffel's equation for sound", "values": {"Debye temperature": 230}, "minus_measured": {"Debye temperature": -25}}, {"method": "optB88-vdW, from the elastic constants", "program": "VASP 6.6.1", "structure_from": "optB88-vdW", "calculation": "Christoffel's equation for sound", "values": {"Debye temperature": 236}, "minus_measured": {"Debye temperature": -19}}, {"method": "PBE+D3, from the elastic constants", "program": "our DFT code", "structure_from": "PBE+D3", "calculation": "Christoffel's equation for sound", "values": {"Debye temperature": 239}, "minus_measured": {"Debye temperature": -16}, "vCPU_hours": 0.12, "longest_run": "Our DFT code, PBE+D3 relaxation in a fixed cell for the elastic constants (8 atoms, 5×5×5 k-mesh, 7 steps): 34 s on 4 vCPUs (AMD EPYC)"}, {"method": "rev-vdW-DF2, from the elastic constants", "program": "VASP 6.6.1", "structure_from": "rev-vdW-DF2", "calculation": "Christoffel's equation for sound", "values": {"Debye temperature": 238}, "minus_measured": {"Debye temperature": -17}}, {"method": "rVV10, from the elastic constants", "program": "VASP 6.6.1", "structure_from": "rVV10", "calculation": "Christoffel's equation for sound", "values": {"Debye temperature": 238}, "minus_measured": {"Debye temperature": -17}}, {"method": "vdW-DF-cx, from the elastic constants", "program": "VASP 6.6.1", "structure_from": "vdW-DF-cx", "calculation": "Christoffel's equation for sound", "values": {"Debye temperature": 226}, "minus_measured": {"Debye temperature": -29}}, {"method": "vdW-DF2, from the elastic constants", "program": "VASP 6.6.1", "structure_from": "vdW-DF2", "calculation": "Christoffel's equation for sound", "values": {"Debye temperature": 235}, "minus_measured": {"Debye temperature": -20}}, {"method": "vdW-DF3-opt2, from the elastic constants", "program": "VASP 6.6.1", "structure_from": "vdW-DF3-opt2", "calculation": "Christoffel's equation for sound", "values": {"Debye temperature": 237}, "minus_measured": {"Debye temperature": -18}}], "meta-GGAs": [{"method": "LAK, from the elastic constants", "program": "VASP 6.6.1", "structure_from": "LAK", "calculation": "Christoffel's equation for sound", "values": {"Debye temperature": 268}, "minus_measured": {"Debye temperature": 13}}, {"method": "MS2, from the elastic constants", "program": "VASP 6.6.1", "structure_from": "MS2", "calculation": "Christoffel's equation for sound", "values": {"Debye temperature": 229}, "minus_measured": {"Debye temperature": -26}}, {"method": "OFR2, from the elastic constants", "program": "VASP 6.6.1", "structure_from": "OFR2", "calculation": "Christoffel's equation for sound", "values": {"Debye temperature": 239}, "minus_measured": {"Debye temperature": -16}}, {"method": "r²SCAN+D3, from the elastic constants", "program": "our DFT code", "structure_from": "r²SCAN+D3", "calculation": "Christoffel's equation for sound", "values": {"Debye temperature": 240}, "minus_measured": {"Debye temperature": -15}, "vCPU_hours": 0.49, "longest_run": "Our DFT code, r²SCAN+D3 relaxation in a fixed cell for the elastic constants (8 atoms, 5×5×5 k-mesh, 5 steps): 1.8 min on 4 vCPUs (Intel Xeon)"}, {"method": "r²SCAN+D4, from the elastic constants", "program": "our DFT code", "structure_from": "r²SCAN+D4", "calculation": "Christoffel's equation for sound", "values": {"Debye temperature": 242}, "minus_measured": {"Debye temperature": -13}, "vCPU_hours": 0.73, "longest_run": "Our DFT code, r²SCAN+D4 relaxation in a fixed cell for the elastic constants (8 atoms, 5×5×5 k-mesh, 5 steps): 1.8 min on 4 vCPUs (Intel Xeon)"}, {"method": "r²SCAN+rVV10, from the elastic constants", "program": "our DFT code", "structure_from": "r²SCAN+rVV10", "calculation": "Christoffel's equation for sound", "values": {"Debye temperature": 236}, "minus_measured": {"Debye temperature": -19}, "vCPU_hours": 1.6, "longest_run": "Our DFT code, r²SCAN+rVV10 relaxation in a fixed cell for the elastic constants (8 atoms, 5×5×5 k-mesh, 2 steps): 2.1 min on 4 vCPUs (Intel Xeon)"}, {"method": "r²SCAN, from the elastic constants", "program": "our DFT code", "structure_from": "r²SCAN", "calculation": "Christoffel's equation for sound", "values": {"Debye temperature": 249}, "minus_measured": {"Debye temperature": -6}, "vCPU_hours": 1.0, "longest_run": "Our DFT code, r²SCAN relaxation in a fixed cell for the elastic constants (8 atoms, 5×5×5 k-mesh, 6 steps): 2.0 min on 4 vCPUs (Intel Xeon)"}, {"method": "r²SCAN, from the elastic constants", "program": "VASP 6.6.1", "structure_from": "r²SCAN", "calculation": "Christoffel's equation for sound", "values": {"Debye temperature": 247}, "minus_measured": {"Debye temperature": -8}}, {"method": "SCAN, from the elastic constants", "program": "VASP 6.6.1", "structure_from": "SCAN", "calculation": "Christoffel's equation for sound", "values": {"Debye temperature": 247}, "minus_measured": {"Debye temperature": -8}}], "hybrid functionals": [{"method": "B3LYP, from the polycrystal's moduli", "program": "our DFT code", "structure_from": "B3LYP", "calculation": "small strains in a hybrid", "notes": ["Our DFT code strained the relaxed crystal in B3LYP. Its stresses are corrected for a coarse k-mesh by runs of r²SCAN."], "values": {"Debye temperature": 270}, "minus_measured": {"Debye temperature": 15}, "vCPU_hours": 2.1, "longest_run": "Our DFT code, B3LYP relaxation in a fixed cell for the elastic constants (8 atoms, 32 k-points, 4 steps): 2.8 min on 16 vCPUs (AMD EPYC)"}, {"method": "HSE06+D3, from the polycrystal's moduli", "program": "our DFT code", "structure_from": "HSE06+D3", "calculation": "small strains in HSE06", "notes": ["Our DFT code strained the relaxed crystal in HSE06+D3. Its stresses are corrected for a coarse k-mesh by runs of r²SCAN+rVV10."], "values": {"Debye temperature": 250}, "minus_measured": {"Debye temperature": -5}, "vCPU_hours": 4.9, "longest_run": "Our DFT code, HSE06+D3 relaxation in a fixed cell for the elastic constants (8 atoms, 32 k-points, 7 steps): 7.1 min on 16 vCPUs (Intel Xeon)"}, {"method": "HSE06, from the polycrystal's moduli", "program": "our DFT code", "structure_from": "HSE06", "calculation": "small strains in HSE06", "notes": ["Our DFT code strained the relaxed crystal in HSE06. Its stresses are corrected for a coarse k-mesh by runs of r²SCAN."], "values": {"Debye temperature": 265}, "minus_measured": {"Debye temperature": 10}, "vCPU_hours": 4.0, "longest_run": "Our DFT code, HSE06 relaxation in a fixed cell for the elastic constants (8 atoms, 32 k-points, 4 steps): 7.8 min on 16 vCPUs (Intel Xeon)"}, {"method": "HSEsol, from the polycrystal's moduli", "program": "our DFT code", "structure_from": "HSEsol", "calculation": "small strains in a hybrid", "notes": ["Our DFT code strained the relaxed crystal in HSEsol. Its stresses are corrected for a coarse k-mesh by runs of r²SCAN."], "values": {"Debye temperature": 269}, "minus_measured": {"Debye temperature": 14}, "vCPU_hours": 2.6, "longest_run": "Our DFT code, HSEsol relaxation in a fixed cell for the elastic constants (8 atoms, 32 k-points, 6 steps): 3.0 min on 16 vCPUs (AMD EPYC)"}, {"method": "PBE0, from the polycrystal's moduli", "program": "our DFT code", "structure_from": "PBE0", "calculation": "small strains in a hybrid", "notes": ["Our DFT code strained the relaxed crystal in PBE0. Its stresses are corrected for a coarse k-mesh by runs of r²SCAN."], "values": {"Debye temperature": 265}, "minus_measured": {"Debye temperature": 10}, "vCPU_hours": 2.4, "longest_run": "Our DFT code, PBE0 relaxation in a fixed cell for the elastic constants (8 atoms, 32 k-points, 4 steps): 3.0 min on 16 vCPUs (AMD EPYC)"}, {"method": "r²SCAN0, from the polycrystal's moduli", "program": "our DFT code", "structure_from": "r²SCAN0", "calculation": "small strains in a hybrid", "notes": ["Our DFT code strained the relaxed crystal in r²SCAN0. Its stresses are corrected for a coarse k-mesh by runs of r²SCAN."], "values": {"Debye temperature": 260}, "minus_measured": {"Debye temperature": 5}, "vCPU_hours": 4.9, "longest_run": "Our DFT code, r²SCAN0 relaxation in a fixed cell for the elastic constants (8 atoms, 32 k-points, 4 steps): 7.0 min on 16 vCPUs (Intel Xeon)"}, {"method": "r²SCANh, from the polycrystal's moduli", "program": "our DFT code", "structure_from": "r²SCANh", "calculation": "small strains in a hybrid", "notes": ["Our DFT code strained the relaxed crystal in r²SCANh. Its stresses are corrected for a coarse k-mesh by runs of r²SCAN."], "values": {"Debye temperature": 254}, "minus_measured": {"Debye temperature": -1}, "vCPU_hours": 2.0, "longest_run": "Our DFT code, r²SCANh relaxation in a fixed cell for the elastic constants (8 atoms, 32 k-points, 2 steps): 97 s on 16 vCPUs (Intel Xeon)"}]}, "without_a_value": [{"methods": ["Christoffel's equation for sound, on revTPSS in VASP"], "why": "It ran, and gave no value of this that we count. Its report says: Stiffness: a strain of about 1% moves atoms by up to 0.21 Å, too far for the stresses to be taken as linear in it, so there are no reliable elastic constants."}]}